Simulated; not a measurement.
{"formula": "CrSb2", "space_group": "Pnnm", "property": "magnetic order and moments", "units": {"spin moment of Cr": "μB"}, "notes": ["A real order can be non-collinear, or repeat over a longer distance than any of the few arrangements that are calculated.", "An ordered moment that is measured by neutrons includes the orbital part, and in an antiferromagnet is lowered by zero-point fluctuations of the spins, while a calculated one is the spin within a sphere.", "An atom's calculated moment is the spin within a sphere whose radius is about 0.4 of its shortest bond. That isn't what is measured: in an ionic crystal it leaves out part of the ion's spin, a tenth in one test. So no difference from a measured moment is worked out.", "A calculated order is given here only by its sort, so an antiferromagnetic one may have another pattern than the measured one.", "The measured volume is a single paper's, mostly at room temperature, and other papers' can differ from it by 1 or 2%.", "A ground state's magnetic order is among collinear orders.", "A ground state's spin moment of Cr is of the spin within an atomic sphere.", "A hybrid's magnetic order is among a few collinear orders from r²SCAN's search.", "The starting structure is a measured one from the Crystallography Open Database, with 6 atoms in the primitive cell.", "The ground states with a U are in PBE+U (U = 2.8 eV on Cr).", "Each ground state has the lowest of a few collinear magnetic orders, which needn't be the real crystal's.", "A method without structure_from relaxed the crystal itself. Its time sums all of its runs on this crystal, with any search of magnetic orders. A method with structure_from starts from that ground state, whose runs its time leaves out, and so does one with relaxed_again_from, which then relaxes the crystal by its own method. Runs on elements and free atoms, which many crystals share, are mostly left out too. Machines differ, so like runs' times can differ severalfold. K-points are counted before symmetry."], "caution": "Some of these results are doubtful; see the notes after them.", "measured": [{"quantity": "magnetic order", "value": "antiferromagnetic", "source": "quoted by Sales et al., arXiv:1209.3676, 2012"}, {"quantity": "ordered moment of Cr", "value": 1.94, "conditions": "by neutron diffraction", "source": "quoted by Hu et al., arXiv:0801.1351, 2008"}], "calculated": {"the local density approximation": [{"method": "LDA", "program": "our DFT code", "values": {"magnetic order": "antiferromagnetic", "spin moment of Cr": 2.19}, "volume_above_measured_percent": -6.3, "vCPU_hours": 8.1, "longest_run": "Our DFT code, LDA single point (24 atoms, 320 k-points, spin-polarised): 5.8 min on 16 vCPUs (Intel Xeon)"}], "GGAs": [{"method": "AM05", "program": "VASP 6.6.1", "values": {"magnetic order": "antiferromagnetic", "spin moment of Cr": 2.41}, "volume_above_measured_percent": -3.5}, {"method": "BLYP", "program": "our DFT code", "values": {"magnetic order": "antiferromagnetic", "spin moment of Cr": 2.72}, "volume_above_measured_percent": 10.4, "vCPU_hours": 5.6, "longest_run": "Our DFT code, BLYP relaxation (24 atoms, 32 k-points, spin-polarised, 6 steps): 4.3 min on 16 vCPUs (Intel Xeon)"}, {"method": "PBE", "program": "VASP 6.6.1", "values": {"magnetic order": "antiferromagnetic", "spin moment of Cr": 2.59}, "volume_above_measured_percent": 2.0}, {"method": "PBE", "program": "our DFT code", "values": {"magnetic order": "antiferromagnetic", "spin moment of Cr": 2.59}, "volume_above_measured_percent": 2.0, "vCPU_hours": 5.8, "longest_run": "Our DFT code, PBE relaxation (24 atoms, 48 k-points, spin-polarised, 6 steps): 8.2 min on 16 vCPUs (Intel Xeon)"}, {"method": "PBEsol", "program": "our DFT code", "values": {"magnetic order": "antiferromagnetic", "spin moment of Cr": 2.42}, "volume_above_measured_percent": -3.2, "vCPU_hours": 11, "longest_run": "Our DFT code, PBEsol relaxation (24 atoms, 80 k-points, spin-polarised, 6 steps): 11 min on 16 vCPUs (Intel Xeon)"}, {"method": "PBEsol", "program": "VASP 6.6.1", "values": {"magnetic order": "antiferromagnetic", "spin moment of Cr": 2.42}, "volume_above_measured_percent": -3.1}, {"method": "revPBE", "program": "our DFT code", "values": {"magnetic order": "antiferromagnetic", "spin moment of Cr": 2.73}, "volume_above_measured_percent": 4.5, "vCPU_hours": 2.3, "longest_run": "Our DFT code, revPBE single point (12 atoms, 112 k-points, spin-polarised, light settings): 94 s on 4 vCPUs (Intel Xeon)"}, {"method": "RPBE", "program": "our DFT code", "values": {"magnetic order": "antiferromagnetic", "spin moment of Cr": 2.77}, "volume_above_measured_percent": 5.5, "vCPU_hours": 2.9, "longest_run": "Our DFT code, RPBE single point with band energies (12 atoms, 320 k-points, bands at 260 k-points, spin-polarised): 1.8 min on 16 vCPUs (Intel Xeon)"}], "GGAs with dispersion forces": [{"method": "BEEF-vdW", "program": "VASP 6.6.1", "values": {"magnetic order": "antiferromagnetic", "spin moment of Cr": 2.86}, "volume_above_measured_percent": 5.9}, {"method": "optB86b-vdW", "program": "VASP 6.6.1", "values": {"magnetic order": "antiferromagnetic", "spin moment of Cr": 2.57}, "volume_above_measured_percent": 0.1}, {"method": "optB88-vdW", "program": "VASP 6.6.1", "values": {"magnetic order": "antiferromagnetic", "spin moment of Cr": 2.63}, "volume_above_measured_percent": 2.9}, {"method": "PBE+D3", "program": "our DFT code", "caution": "Some of these results are doubtful; see the notes after them.", "values": {"magnetic order": "antiferromagnetic", "spin moment of Cr": 2.46}, "volume_above_measured_percent": -2.3, "vCPU_hours": 4.3, "longest_run": "Our DFT code, PBE+D3 relaxation (6 atoms, 270 k-points, spin-polarised, 24 steps): 3.7 min on 16 vCPUs (Intel Xeon)"}, {"method": "rev-vdW-DF2", "program": "VASP 6.6.1", "values": {"magnetic order": "antiferromagnetic", "spin moment of Cr": 2.56}, "volume_above_measured_percent": 0.5}, {"method": "revPBE+D3", "program": "our DFT code", "caution": "Some of these results are doubtful; see the notes after them.", "values": {"magnetic order": "antiferromagnetic", "spin moment of Cr": 2.49}, "volume_above_measured_percent": -2.9, "vCPU_hours": 3.4, "longest_run": "Our DFT code, revPBE+D3 single point (12 atoms, 128 k-points, spin-polarised, light settings): 3.8 min on 4 vCPUs (Intel Xeon)"}, {"method": "rVV10", "program": "VASP 6.6.1", "values": {"magnetic order": "antiferromagnetic", "spin moment of Cr": 2.54}, "volume_above_measured_percent": 5.2}, {"method": "vdW-DF-cx", "program": "VASP 6.6.1", "values": {"magnetic order": "antiferromagnetic", "spin moment of Cr": 2.54}, "volume_above_measured_percent": -1.7}, {"method": "vdW-DF2", "program": "VASP 6.6.1", "values": {"magnetic order": "antiferromagnetic", "spin moment of Cr": 2.78}, "volume_above_measured_percent": 15.6}, {"method": "vdW-DF3-opt2", "program": "VASP 6.6.1", "values": {"magnetic order": "antiferromagnetic", "spin moment of Cr": 2.54}, "volume_above_measured_percent": 0.0}], "meta-GGAs": [{"method": "LAK", "program": "VASP 6.6.1", "values": {"magnetic order": "antiferromagnetic", "spin moment of Cr": 3.32}, "volume_above_measured_percent": 11.2}, {"method": "MS2", "program": "VASP 6.6.1", "notes": ["In our tests on magnetic metals, MS2's runs in VASP on one structure settled in states up to 0.17 eV per atom apart."], "values": {"magnetic order": "antiferromagnetic", "spin moment of Cr": 2.56}, "volume_above_measured_percent": -0.4}, {"method": "revTPSS", "program": "VASP 6.6.1", "values": {"magnetic order": "antiferromagnetic", "spin moment of Cr": 2.61}, "volume_above_measured_percent": 0.2}, {"method": "r²SCAN", "program": "our DFT code", "notes": ["In our tests r²SCAN made most magnetic metals' net moments too large, a few by over half. A weak moment can be several times too large, and even a large one may not be real."], "values": {"magnetic order": "antiferromagnetic", "spin moment of Cr": 3.09}, "volume_above_measured_percent": 3.7, "vCPU_hours": 5.4, "longest_run": "Our DFT code, r²SCAN relaxation (24 atoms, 81 k-points, spin-polarised, 7 steps): 4.5 min on 16 vCPUs (AMD EPYC)"}, {"method": "r²SCAN", "program": "VASP 6.6.1", "notes": ["In our tests r²SCAN made most magnetic metals' net moments too large, a few by over half. A weak moment can be several times too large, and even a large one may not be real."], "values": {"magnetic order": "antiferromagnetic", "spin moment of Cr": 3.08}, "volume_above_measured_percent": 3.9}, {"method": "r²SCAN", "program": "ABINIT 10.8.3", "notes": ["In our tests r²SCAN made most magnetic metals' net moments too large, a few by over half. A weak moment can be several times too large, and even a large one may not be real."], "values": {"magnetic order": "antiferromagnetic", "spin moment of Cr": 3.1}, "volume_above_measured_percent": 4.0}, {"method": "r²SCAN+D3", "program": "our DFT code", "notes": ["In our tests, without D3, r²SCAN made most magnetic metals' net moments too large, a few by over half. A weak moment can be several times too large, and even a large one may not be real."], "caution": "Some of these results are doubtful; see the notes after them.", "values": {"magnetic order": "antiferromagnetic", "spin moment of Cr": 3.01}, "volume_above_measured_percent": 0.9, "vCPU_hours": 5.9, "longest_run": "Our DFT code, r²SCAN+D3 relaxation (24 atoms, 81 k-points, spin-polarised, 7 steps): 4.5 min on 16 vCPUs (AMD EPYC)"}, {"method": "r²SCAN+D4", "program": "our DFT code", "notes": ["In our tests, without D4, r²SCAN made most magnetic metals' net moments too large, a few by over half. A weak moment can be several times too large, and even a large one may not be real."], "values": {"magnetic order": "antiferromagnetic", "spin moment of Cr": 3.04}, "volume_above_measured_percent": 1.9, "vCPU_hours": 5.3, "longest_run": "Our DFT code, r²SCAN+D4 relaxation (24 atoms, 81 k-points, spin-polarised, 7 steps): 5.0 min on 16 vCPUs (AMD EPYC)"}, {"method": "r²SCAN+rVV10", "program": "our DFT code", "notes": ["In our tests, without rVV10, r²SCAN made most magnetic metals' net moments too large, a few by over half. A weak moment can be several times too large, and even a large one may not be real."], "values": {"magnetic order": "antiferromagnetic", "spin moment of Cr": 3.04}, "volume_above_measured_percent": 2.0, "vCPU_hours": 6.6, "longest_run": "Our DFT code, r²SCAN+rVV10 relaxation (24 atoms, 81 k-points, spin-polarised, 7 steps): 5.4 min on 16 vCPUs (AMD EPYC)"}, {"method": "SCAN", "program": "VASP 6.6.1", "values": {"magnetic order": "antiferromagnetic", "spin moment of Cr": 2.98}, "volume_above_measured_percent": 1.5}], "functionals with a Hubbard U": [{"method": "PBE+U", "program": "our DFT code", "values": {"magnetic order": "antiferromagnetic", "spin moment of Cr": 3.82}, "volume_above_measured_percent": 12.1, "vCPU_hours": 2.2, "longest_run": "Our DFT code, PBE+U relaxation (6 atoms, 270 k-points, spin-polarised, 8 steps): 74 s on 16 vCPUs (Intel Xeon)"}], "hybrid functionals": [{"method": "B3LYP", "program": "our DFT code", "qualified_as": {"magnetic order": "undecided"}, "notes": ["In a magnetic alloy or element, B3LYP has several states of the d orbitals, and one of lower symmetry may lie below this one. In our tests in HSE06 one did in four of eight such metals, by 0.04 to 0.21 eV per atom. Opposed spins can themselves lower the symmetry and reach such a state, so the difference between the two orders may be off by as much."], "values": {"magnetic order": "antiferromagnetic", "spin moment of Cr": 3.37}, "volume_above_measured_percent": 10.1, "vCPU_hours": 20, "longest_run": "Our DFT code, B3LYP relaxation (12 atoms, 48 k-points, spin-polarised, 7 steps): 28 min on 16 vCPUs (AMD EPYC)"}, {"method": "HSE06", "program": "our DFT code", "qualified_as": {"magnetic order": "undecided"}, "notes": ["In a magnetic alloy or element, HSE06 has several states of the d orbitals, and one of lower symmetry may lie below this one. In our tests in HSE06 one did in four of eight such metals, by 0.04 to 0.21 eV per atom. Opposed spins can themselves lower the symmetry and reach such a state, so the difference between the two orders may be off by as much."], "values": {"magnetic order": "antiferromagnetic", "spin moment of Cr": 3.45}, "volume_above_measured_percent": 4.2, "vCPU_hours": 23, "longest_run": "Our DFT code, HSE06 relaxation (12 atoms, 48 k-points, spin-polarised, 6 steps): 48 min on 16 vCPUs (Intel Xeon)"}, {"method": "HSE06+D3", "program": "our DFT code", "notes": ["In a magnetic alloy or element, HSE06+D3 has several states of the d orbitals, and one of lower symmetry may lie below this one. In our tests in HSE06 one did in four of eight such metals, by 0.04 to 0.21 eV per atom. Opposed spins can themselves lower the symmetry and reach such a state, so the difference between the two orders may be off by as much."], "caution": "Some of these results are doubtful; see the notes after them.", "values": {"magnetic order": "antiferromagnetic", "spin moment of Cr": 3.28}, "volume_above_measured_percent": -2.0, "vCPU_hours": 22, "longest_run": "Our DFT code, HSE06+D3 relaxation (12 atoms, 48 k-points, spin-polarised, 12 steps): 32 min on 16 vCPUs (AMD EPYC)"}, {"method": "HSEsol", "program": "our DFT code", "qualified_as": {"magnetic order": "undecided"}, "notes": ["In a magnetic alloy or element, HSEsol has several states of the d orbitals, and one of lower symmetry may lie below this one. In our tests in HSE06 one did in four of eight such metals, by 0.04 to 0.21 eV per atom. Opposed spins can themselves lower the symmetry and reach such a state, so the difference between the two orders may be off by as much."], "values": {"magnetic order": "antiferromagnetic", "spin moment of Cr": 3.33}, "volume_above_measured_percent": 0.4, "vCPU_hours": 17, "longest_run": "Our DFT code, HSEsol relaxation (12 atoms, 48 k-points, spin-polarised, 6 steps): 24 min on 16 vCPUs (AMD EPYC)"}, {"method": "PBE0", "program": "our DFT code", "qualified_as": {"magnetic order": "undecided"}, "notes": ["In a magnetic alloy or element, PBE0 has several states of the d orbitals, and one of lower symmetry may lie below this one. In our tests in HSE06 one did in four of eight such metals, by 0.04 to 0.21 eV per atom. Opposed spins can themselves lower the symmetry and reach such a state, so the difference between the two orders may be off by as much."], "values": {"magnetic order": "antiferromagnetic", "spin moment of Cr": 3.42}, "volume_above_measured_percent": 3.9, "vCPU_hours": 24, "longest_run": "Our DFT code, PBE0 relaxation (12 atoms, 48 k-points, spin-polarised, 6 steps): 44 min on 16 vCPUs (Intel Xeon)"}, {"method": "r²SCAN0", "program": "our DFT code", "qualified_as": {"magnetic order": "undecided"}, "notes": ["In a magnetic alloy or element, r²SCAN0 has several states of the d orbitals, and one of lower symmetry may lie below this one. In our tests in HSE06 one did in four of eight such metals, by 0.04 to 0.21 eV per atom. Opposed spins can themselves lower the symmetry and reach such a state, so the difference between the two orders may be off by as much."], "values": {"magnetic order": "antiferromagnetic", "spin moment of Cr": 3.6}, "volume_above_measured_percent": 5.4, "vCPU_hours": 21, "longest_run": "Our DFT code, r²SCAN0 relaxation (12 atoms, 48 k-points, spin-polarised, 8 steps): 28 min on 16 vCPUs (AMD EPYC)"}, {"method": "r²SCANh", "program": "our DFT code", "qualified_as": {"magnetic order": "undecided"}, "notes": ["In a magnetic alloy or element, r²SCANh has several states of the d orbitals, and one of lower symmetry may lie below this one. In our tests in HSE06 one did in four of eight such metals, by 0.04 to 0.21 eV per atom. Opposed spins can themselves lower the symmetry and reach such a state, so the difference between the two orders may be off by as much."], "values": {"magnetic order": "antiferromagnetic", "spin moment of Cr": 3.35}, "volume_above_measured_percent": 4.2, "vCPU_hours": 16, "longest_run": "Our DFT code, r²SCANh relaxation (12 atoms, 48 k-points, spin-polarised, 6 steps): 22 min on 16 vCPUs (AMD EPYC)"}]}, "without_a_value": [{"methods": ["r²SCAN-L in VASP", "OFR2 in VASP"], "why": "It gave no result. The electrons did not reach self-consistency."}, {"methods": ["linear response for U and V", "linear response for U and V in r²SCAN"], "why": "It ran, and gave no value of this that we count."}], "notes_on_the_results": {"notes_on_several_methods": [{"methods": ["PBE+D3", "revPBE+D3", "r²SCAN+D3", "HSE06+D3"], "note": "D3's coefficients change steeply with this crystal's size, which may have given it a false cell, energy, modulus or magnetic order."}]}}